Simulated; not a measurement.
{"formula": "ScAg", "space_group": "Pm-3m", "property": "formation and cohesive energy", "units": {"formation energy": "eV per atom", "cohesive energy": "eV per atom"}, "notes": ["A measured enthalpy of formation is usually for about 298 K, and from the elements in their standard states. It includes zero-point motion and the heat that the compound and its elements take up from 0 K, which a calculated formation energy leaves out.", "The measured volume is a single paper's, mostly at room temperature, and other papers' can differ from it by 1 or 2%.", "The starting structure is a measured one from the Crystallography Open Database, with 2 atoms in the primitive cell.", "A method without structure_from relaxed the crystal itself. Its time sums all of its runs on this crystal, with any search of magnetic orders. A method with structure_from starts from that ground state, whose runs its time leaves out, and so does one with relaxed_again_from, which then relaxes the crystal by its own method. Runs on elements and free atoms, which many crystals share, are mostly left out too. Machines differ, so like runs' times can differ severalfold. K-points are counted before symmetry."], "measured": [{"quantity": "enthalpy of formation", "value": -0.272, "conditions": "give or take 0.017, taken here to be of the form with space group Pm-3m", "source": "quoted by Nepal et al., arXiv:2007.11150, 2020"}, {"quantity": "cohesive energy", "value": 3.71, "conditions": "as an enthalpy, which we made from the first enthalpy of formation above and the elements' measured enthalpies of atomisation at 298 K", "source": "for the elements, McBride et al., NASA Glenn Coefficients for Calculating Thermodynamic Properties of Individual Species, 2002; Cox et al., CODATA Key Values for Thermodynamics, 1989", "remark": "Vibrations, and the free atoms' spin–orbit coupling, usually put such a value below the cohesive energy that is calculated without them, most of all with light or with heavy elements."}], "calculated": {"learned potentials": [{"method": "MACE-MPA-0 (a learned potential that was trained on PBE), at its own relaxed structure and not DFT's", "program": "UPET 0.3.1; MACE 0.3.16; ASE 3.30", "values": {"formation energy": -0.286}, "minus_measured": {"formation energy": -0.014}, "vCPU_hours": 0.27, "longest_run": "The learned potentials MACE-MPA-0, PET-MAD, PET-OMat and PET-OMATPES, relaxation in each (2 atoms): 26 s on 4 vCPUs (AMD EPYC)", "time_is_shared_with": ["PET-MAD", "PET-OMATPES", "PET-OMat"]}, {"method": "PET-MAD (a learned potential that was trained on r²SCAN), at its own relaxed structure and not DFT's", "program": "UPET 0.3.1; MACE 0.3.16; ASE 3.30", "values": {"formation energy": -0.271}, "minus_measured": {"formation energy": 0.001}, "vCPU_hours": 0.27, "longest_run": "The learned potentials MACE-MPA-0, PET-MAD, PET-OMat and PET-OMATPES, relaxation in each (2 atoms): 26 s on 4 vCPUs (AMD EPYC)", "time_is_shared_with": ["PET-OMATPES", "PET-OMat", "MACE-MPA-0"]}, {"method": "PET-OMat (a learned potential that was trained on PBE), at its own relaxed structure and not DFT's", "program": "UPET 0.3.1; MACE 0.3.16; ASE 3.30", "values": {"formation energy": -0.285}, "minus_measured": {"formation energy": -0.013}, "vCPU_hours": 0.27, "longest_run": "The learned potentials MACE-MPA-0, PET-MAD, PET-OMat and PET-OMATPES, relaxation in each (2 atoms): 26 s on 4 vCPUs (AMD EPYC)", "time_is_shared_with": ["PET-MAD", "PET-OMATPES", "MACE-MPA-0"]}, {"method": "PET-OMATPES (a learned potential that was trained on r²SCAN), at its own relaxed structure and not DFT's", "program": "UPET 0.3.1; MACE 0.3.16; ASE 3.30", "values": {"formation energy": -0.267}, "minus_measured": {"formation energy": 0.005}, "vCPU_hours": 0.27, "longest_run": "The learned potentials MACE-MPA-0, PET-MAD, PET-OMat and PET-OMATPES, relaxation in each (2 atoms): 26 s on 4 vCPUs (AMD EPYC)", "time_is_shared_with": ["PET-MAD", "PET-OMat", "MACE-MPA-0"]}], "the local density approximation": [{"method": "LDA", "program": "our DFT code", "notes": ["Its PAW files were made for PBE, and in tests two programs' LDA formation energies typically differed by 0.01 eV per atom, and by 0.02 in oxides."], "values": {"formation energy": -0.326}, "minus_measured": {"formation energy": -0.054}, "volume_above_measured_percent": -6.3, "vCPU_hours": 0.098, "longest_run": "Our DFT code, LDA single point (4 atoms, 1,024 k-points, spin-polarised, light settings): 9 s on 4 vCPUs (AMD EPYC)"}], "GGAs": [{"method": "AM05", "program": "VASP 6.6.1", "values": {"formation energy": -0.286}, "minus_measured": {"formation energy": -0.014}, "volume_above_measured_percent": -2.2}, {"method": "BLYP", "program": "our DFT code", "values": {"formation energy": -0.333}, "minus_measured": {"formation energy": -0.061}, "volume_above_measured_percent": 6.3, "vCPU_hours": 0.081, "longest_run": "Our DFT code, BLYP single point (4 atoms, 864 k-points, spin-polarised, light settings): 9 s on 4 vCPUs (Intel Xeon)"}, {"method": "PBE", "program": "VASP 6.6.1", "values": {"formation energy": -0.29}, "minus_measured": {"formation energy": -0.018}, "volume_above_measured_percent": 2.3}, {"method": "PBE", "program": "our DFT code", "values": {"formation energy": -0.291}, "minus_measured": {"formation energy": -0.019}, "volume_above_measured_percent": 2.3, "vCPU_hours": 0.077, "longest_run": "Our DFT code, PBE single point (4 atoms, 864 k-points, spin-polarised, light settings): 6 s on 4 vCPUs (AMD EPYC)"}, {"method": "PBEsol", "program": "our DFT code", "values": {"formation energy": -0.307}, "minus_measured": {"formation energy": -0.035}, "volume_above_measured_percent": -2.6, "vCPU_hours": 0.097, "longest_run": "Our DFT code, PBEsol single point (4 atoms, 1,024 k-points, spin-polarised, light settings): 9 s on 4 vCPUs (AMD EPYC)"}, {"method": "PBEsol", "program": "VASP 6.6.1", "values": {"formation energy": -0.309}, "minus_measured": {"formation energy": -0.037}, "volume_above_measured_percent": -2.6}, {"method": "revPBE", "program": "our DFT code", "notes": ["Its formation energy is from hcp Sc (space group P6_3/mmc, ferromagnetic in revPBE, unlike the real metal) and fcc Ag (space group Fm-3m)."], "values": {"formation energy": -0.276}, "minus_measured": {"formation energy": -0.004}, "volume_above_measured_percent": 4.9, "vCPU_hours": 0.086, "longest_run": "Our DFT code, revPBE relaxation (2 atoms, 5,324 k-points, 4 steps): 9 s on 4 vCPUs (Intel Xeon)"}, {"method": "RPBE", "program": "our DFT code", "notes": ["Its formation energy is from hcp Sc (space group P6_3/mmc, ferromagnetic in RPBE, unlike the real metal) and fcc Ag (space group Fm-3m)."], "values": {"formation energy": -0.27}, "minus_measured": {"formation energy": 0.002}, "volume_above_measured_percent": 6.0, "vCPU_hours": 0.089, "longest_run": "Our DFT code, RPBE single point (4 atoms, 686 k-points, spin-polarised, light settings): 9 s on 4 vCPUs (AMD EPYC)"}], "GGAs with dispersion forces": [{"method": "BEEF-vdW", "program": "VASP 6.6.1", "notes": ["Its formation energy is from hcp Sc (space group P6_3/mmc, ferromagnetic in BEEF-vdW, unlike the real metal) and fcc Ag (space group Fm-3m)."], "values": {"formation energy": -0.241}, "minus_measured": {"formation energy": 0.031}, "volume_above_measured_percent": 4.2}, {"method": "optB86b-vdW", "program": "VASP 6.6.1", "values": {"formation energy": -0.309}, "minus_measured": {"formation energy": -0.037}, "volume_above_measured_percent": -1.1}, {"method": "optB88-vdW", "program": "VASP 6.6.1", "values": {"formation energy": -0.325}, "minus_measured": {"formation energy": -0.053}, "volume_above_measured_percent": 0.3}, {"method": "PBE+D3", "program": "our DFT code", "values": {"formation energy": -0.296}, "minus_measured": {"formation energy": -0.024}, "volume_above_measured_percent": -2.5, "vCPU_hours": 0.089, "longest_run": "Our DFT code, PBE+D3 single point (4 atoms, 1,024 k-points, spin-polarised, light settings): 9 s on 4 vCPUs (Intel Xeon)"}, {"method": "rev-vdW-DF2", "program": "VASP 6.6.1", "values": {"formation energy": -0.312}, "minus_measured": {"formation energy": -0.04}, "volume_above_measured_percent": -0.6}, {"method": "revPBE+D3", "program": "our DFT code", "values": {"formation energy": -0.286}, "minus_measured": {"formation energy": -0.014}, "volume_above_measured_percent": -4.3, "vCPU_hours": 0.087, "longest_run": "Our DFT code, revPBE+D3 single point (4 atoms, 1,024 k-points, spin-polarised, light settings): 8 s on 4 vCPUs (Intel Xeon)"}, {"method": "rVV10", "program": "VASP 6.6.1", "values": {"formation energy": -0.278}, "minus_measured": {"formation energy": -0.006}, "volume_above_measured_percent": 2.8}, {"method": "vdW-DF-cx", "program": "VASP 6.6.1", "values": {"formation energy": -0.311}, "minus_measured": {"formation energy": -0.039}, "volume_above_measured_percent": -2.3}, {"method": "vdW-DF2", "program": "VASP 6.6.1", "values": {"formation energy": -0.289}, "minus_measured": {"formation energy": -0.017}, "volume_above_measured_percent": 8.6}, {"method": "vdW-DF3-opt2", "program": "VASP 6.6.1", "values": {"formation energy": -0.314}, "minus_measured": {"formation energy": -0.042}, "volume_above_measured_percent": -1.1}, {"method": "BEEF-vdW, with its ensemble's spread", "program": "VASP 6.6.1", "relaxed_again_from": "r²SCAN", "uncertainty_of_the_calculation": {"formation energy": 0.12}, "values": {"formation energy": -0.241}, "minus_measured": {"formation energy": 0.031}}], "meta-GGAs": [{"method": "LAK", "program": "VASP 6.6.1", "notes": ["Its formation energy is from hcp Sc (space group P6_3/mmc, ferromagnetic in LAK, unlike the real metal) and fcc Ag (space group Fm-3m)."], "values": {"formation energy": -0.099}, "minus_measured": {"formation energy": 0.173}, "volume_above_measured_percent": 6.3}, {"method": "MS2", "program": "VASP 6.6.1", "notes": ["Its formation energy is from hcp Sc (space group P6_3/mmc, ferromagnetic in MS2, unlike the real metal) and fcc Ag (space group Fm-3m)."], "values": {"formation energy": -0.293}, "minus_measured": {"formation energy": -0.021}, "volume_above_measured_percent": -0.7}, {"method": "revTPSS", "program": "VASP 6.6.1", "notes": ["In our tests this functional took one or more elements, which it isn't run on, to energies that seem too low by over 0.1 eV per atom. A compound could do the same."], "values": {"formation energy": -0.269}, "minus_measured": {"formation energy": 0.003}, "volume_above_measured_percent": -1.5}, {"method": "r²SCAN", "program": "our DFT code", "notes": ["Its formation energy is from hcp Sc (space group P6_3/mmc, ferromagnetic in r²SCAN, unlike the real metal; the moments lower it by about 40 meV per atom) and fcc Ag (space group Fm-3m)."], "values": {"formation energy": -0.266, "cohesive energy": 3.71}, "minus_measured": {"formation energy": 0.006, "cohesive energy": 0.0}, "volume_above_measured_percent": 0.3, "vCPU_hours": 0.076, "longest_run": "Our DFT code, r²SCAN relaxation (2 atoms, 2,916 k-points, 5 steps): 8 s on 4 vCPUs (Intel Xeon)"}, {"method": "r²SCAN", "program": "VASP 6.6.1", "notes": ["Its formation energy is from hcp Sc (space group P6_3/mmc, ferromagnetic in r²SCAN, unlike the real metal; the moments lower it by about 40 meV per atom) and fcc Ag (space group Fm-3m)."], "values": {"formation energy": -0.267, "cohesive energy": 3.71}, "minus_measured": {"formation energy": 0.005, "cohesive energy": 0.0}, "volume_above_measured_percent": 0.3}, {"method": "r²SCAN", "program": "ABINIT 10.8.3", "notes": ["Its formation energy is from hcp Sc (space group P6_3/mmc, ferromagnetic in r²SCAN, unlike the real metal; the moments lower it by about 40 meV per atom) and fcc Ag (space group Fm-3m)."], "values": {"formation energy": -0.274}, "minus_measured": {"formation energy": -0.002}, "volume_above_measured_percent": 0.3}, {"method": "r²SCAN+D3", "program": "our DFT code", "notes": ["Its formation energy is from hcp Sc (space group P6_3/mmc, ferromagnetic in r²SCAN+D3, unlike the real metal; the moments lower it by about 40 meV per atom) and fcc Ag (space group Fm-3m)."], "values": {"formation energy": -0.272}, "minus_measured": {"formation energy": 0.0}, "volume_above_measured_percent": -1.8, "vCPU_hours": 0.079, "longest_run": "Our DFT code, r²SCAN+D3 single point (4 atoms, 686 k-points, spin-polarised, light settings): 10 s on 4 vCPUs (AMD EPYC)"}, {"method": "r²SCAN+D4", "program": "our DFT code", "notes": ["Its formation energy is from hcp Sc (space group P6_3/mmc, ferromagnetic in r²SCAN+D4, unlike the real metal; the moments lower it by about 40 meV per atom) and fcc Ag (space group Fm-3m)."], "values": {"formation energy": -0.261}, "minus_measured": {"formation energy": 0.011}, "volume_above_measured_percent": -0.8, "vCPU_hours": 0.072, "longest_run": "Our DFT code, r²SCAN+D4 relaxation (2 atoms, 5,324 k-points, 4 steps): 10 s on 4 vCPUs (AMD EPYC)"}, {"method": "r²SCAN+rVV10", "program": "our DFT code", "notes": ["Its formation energy is from hcp Sc (space group P6_3/mmc, ferromagnetic in r²SCAN+rVV10, unlike the real metal; the moments lower it by about 40 meV per atom) and fcc Ag (space group Fm-3m)."], "values": {"formation energy": -0.263, "cohesive energy": 3.95}, "minus_measured": {"formation energy": 0.009, "cohesive energy": 0.24}, "volume_above_measured_percent": -1.0, "vCPU_hours": 0.068, "longest_run": "Our DFT code, r²SCAN+rVV10 relaxation (2 atoms, 5,488 k-points, 4 steps): 7 s on 4 vCPUs (AMD EPYC)"}, {"method": "SCAN", "program": "VASP 6.6.1", "notes": ["Its formation energy is from hcp Sc (space group P6_3/mmc, ferromagnetic in SCAN, unlike the real metal) and fcc Ag (space group Fm-3m)."], "values": {"formation energy": -0.36}, "minus_measured": {"formation energy": -0.088}, "volume_above_measured_percent": -1.6}], "hybrid functionals": [{"method": "B3LYP", "program": "our DFT code", "notes": ["Its formation energy is from hcp Sc (space group P6_3/mmc, ferromagnetic in the lowest state that our search found in B3LYP, unlike the real metal) and fcc Ag (space group Fm-3m)."], "values": {"formation energy": -0.303}, "minus_measured": {"formation energy": -0.031}, "volume_above_measured_percent": 4.5, "vCPU_hours": 0.75, "longest_run": "Our DFT code, B3LYP relaxation (2 atoms, 1,024 k-points, 5 steps): 2.5 min on 16 vCPUs (AMD EPYC)"}, {"method": "HSE06", "program": "our DFT code", "notes": ["Its formation energy is from hcp Sc (space group P6_3/mmc, ferromagnetic in the lowest state that our search found in HSE06, unlike the real metal; the moments lower it by about 60 meV per atom) and fcc Ag (space group Fm-3m)."], "values": {"formation energy": -0.262}, "minus_measured": {"formation energy": 0.01}, "volume_above_measured_percent": 1.8, "vCPU_hours": 0.48, "longest_run": "Our DFT code, HSE06 relaxation (2 atoms, 1,024 k-points, 4 steps): 89 s on 16 vCPUs (Intel Xeon)"}, {"method": "HSE06", "program": "VASP 6.6.1", "notes": ["Its formation energy is from hcp Sc (space group P6_3/mmc, ferromagnetic in the lowest state that our search found in HSE06, unlike the real metal; the moments lower it by about 60 meV per atom) and fcc Ag (space group Fm-3m)."], "values": {"formation energy": -0.258}, "minus_measured": {"formation energy": 0.014}, "volume_above_measured_percent": 1.7}, {"method": "HSE06+D3", "program": "our DFT code", "notes": ["Its formation energy is from hcp Sc (space group P6_3/mmc, ferromagnetic in the lowest state that our search found in HSE06+D3, unlike the real metal; the moments lower it by about 60 meV per atom) and fcc Ag (space group Fm-3m)."], "values": {"formation energy": -0.281}, "minus_measured": {"formation energy": -0.009}, "volume_above_measured_percent": -4.4, "vCPU_hours": 0.55, "longest_run": "Our DFT code, HSE06+D3 relaxation (2 atoms, 1,024 k-points, 5 steps): 1.8 min on 16 vCPUs (Intel Xeon)"}, {"method": "HSEsol", "program": "our DFT code", "notes": ["Its formation energy is from hcp Sc (space group P6_3/mmc, ferromagnetic in the lowest state that our search found in HSEsol, unlike the real metal) and fcc Ag (space group Fm-3m)."], "values": {"formation energy": -0.287}, "minus_measured": {"formation energy": -0.015}, "volume_above_measured_percent": -1.5, "vCPU_hours": 0.53, "longest_run": "Our DFT code, HSEsol relaxation (2 atoms, 1,024 k-points, 4 steps): 1.7 min on 16 vCPUs (AMD EPYC)"}, {"method": "PBE0", "program": "our DFT code", "notes": ["Its formation energy is from hcp Sc (space group P6_3/mmc, ferromagnetic in the lowest state that our search found in PBE0, unlike the real metal) and fcc Ag (space group Fm-3m)."], "values": {"formation energy": -0.249}, "minus_measured": {"formation energy": 0.023}, "volume_above_measured_percent": 1.7, "vCPU_hours": 0.32, "longest_run": "Our DFT code, PBE0 relaxation (2 atoms, 1,024 k-points, 4 steps): 53 s on 16 vCPUs (AMD EPYC)"}, {"method": "r²SCAN0", "program": "our DFT code", "notes": ["Its formation energy is from hcp Sc (space group P6_3/mmc, ferromagnetic in the lowest state that our search found in r²SCAN0, unlike the real metal) and fcc Ag (space group Fm-3m)."], "values": {"formation energy": -0.24}, "minus_measured": {"formation energy": 0.032}, "volume_above_measured_percent": 0.6, "vCPU_hours": 0.66, "longest_run": "Our DFT code, r²SCAN0 relaxation (2 atoms, 1,024 k-points, 4 steps): 2.2 min on 16 vCPUs (AMD EPYC)"}, {"method": "r²SCANh", "program": "our DFT code", "notes": ["Its formation energy is from hcp Sc (space group P6_3/mmc, ferromagnetic in the lowest state that our search found in r²SCANh, unlike the real metal; the moments lower it by about 75 meV per atom) and fcc Ag (space group Fm-3m)."], "values": {"formation energy": -0.256}, "minus_measured": {"formation energy": 0.016}, "volume_above_measured_percent": 0.3, "vCPU_hours": 0.56, "longest_run": "Our DFT code, r²SCANh relaxation (2 atoms, 1,024 k-points, 2 steps): 1.8 min on 16 vCPUs (AMD EPYC)"}], "the RPA": [{"method": "RPA", "program": "VASP 6.6.1", "structure_from": "r²SCAN", "uncertainty_of_the_calculation": {"formation energy": 0.03, "cohesive energy": 0.15}, "notes": ["The RPA's orbitals, r²SCAN's and not PBEsol's, were chosen here partly because they matched measured energies and volumes slightly better, in tests that may have included this crystal."], "values": {"formation energy": -0.24, "cohesive energy": 3.58}, "minus_measured": {"formation energy": 0.03, "cohesive energy": -0.13}}]}, "without_a_value": [{"methods": ["r²SCAN-L in VASP"], "why": "Our set-up doesn't run it."}, {"methods": ["OFR2 in VASP"], "why": "Our set-up doesn't run it."}, {"methods": ["AFQMC on cohesion, on r²SCAN in our DFT code"], "why": "Our set-up doesn't run it: As it's set up here, AFQMC walks closed shells at one k-point, so it takes only an insulator without moments, and this crystal isn't one."}, {"methods": ["diffusion Monte Carlo on cohesion, on r²SCAN in our DFT code"], "why": "Our set-up doesn't run it: As it's set up here, diffusion Monte Carlo takes only an insulator without moments, and this crystal isn't one."}]}